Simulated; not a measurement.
{"formula": "PbS", "space_group": "Fm-3m", "property": "formation and cohesive energy", "units": {"formation energy": "eV per atom", "cohesive energy": "eV per atom"}, "notes": ["A measured enthalpy of formation is usually for about 298 K, and from the elements in their standard states. It includes zero-point motion and the heat that the compound and its elements take up from 0 K, which a calculated formation energy leaves out.", "The measured volume is a single paper's, mostly at room temperature, and other papers' can differ from it by 1 or 2%.", "The starting structure is a measured one from the Crystallography Open Database, with 2 atoms in the primitive cell.", "A method without structure_from relaxed the crystal itself. Its time sums all of its runs on this crystal, with any search of magnetic orders. A method with structure_from starts from that ground state, whose runs its time leaves out, and so does one with relaxed_again_from, which then relaxes the crystal by its own method. Runs on elements and free atoms, which many crystals share, are mostly left out too. Machines differ, so like runs' times can differ severalfold. K-points are counted before symmetry."], "measured": [{"quantity": "enthalpy of formation", "value": -0.508, "conditions": "give or take 0.023, at 298 K, by oxide melt solution calorimetry, taken here to be of the form with space group Fm-3m", "source": "Deore and Navrotsky, American Mineralogist, 2006"}, {"quantity": "cohesive energy", "value": 2.96, "conditions": "as an enthalpy, which we made from the first enthalpy of formation above and the elements' measured enthalpies of atomisation at 298 K", "source": "for the elements, Cox et al., CODATA Key Values for Thermodynamics, 1989", "remark": "Vibrations, and the free atoms' spin–orbit coupling, usually put such a value below the cohesive energy that is calculated without them, most of all with light or with heavy elements."}], "calculated": {"learned potentials": [{"method": "MACE-MPA-0 (a learned potential that was trained on PBE), at its own relaxed structure and not DFT's", "program": "UPET 0.3.1; MACE 0.3.16; ASE 3.30", "values": {"formation energy": -0.535}, "minus_measured": {"formation energy": -0.027}, "vCPU_hours": 0.32, "longest_run": "The learned potentials MACE-MPA-0, PET-MAD, PET-OMat and PET-OMATPES, relaxation in each (32 atoms): 1.9 min on 4 vCPUs (AMD EPYC)", "time_is_shared_with": ["PET-MAD", "PET-OMATPES", "PET-OMat"]}, {"method": "PET-MAD (a learned potential that was trained on r²SCAN), at its own relaxed structure and not DFT's", "program": "UPET 0.3.1; MACE 0.3.16; ASE 3.30", "values": {"formation energy": -0.679}, "minus_measured": {"formation energy": -0.171}, "vCPU_hours": 0.32, "longest_run": "The learned potentials MACE-MPA-0, PET-MAD, PET-OMat and PET-OMATPES, relaxation in each (32 atoms): 1.9 min on 4 vCPUs (AMD EPYC)", "time_is_shared_with": ["PET-OMATPES", "PET-OMat", "MACE-MPA-0"]}, {"method": "PET-OMat (a learned potential that was trained on PBE), at its own relaxed structure and not DFT's", "program": "UPET 0.3.1; MACE 0.3.16; ASE 3.30", "values": {"formation energy": -0.541}, "minus_measured": {"formation energy": -0.033}, "vCPU_hours": 0.32, "longest_run": "The learned potentials MACE-MPA-0, PET-MAD, PET-OMat and PET-OMATPES, relaxation in each (32 atoms): 1.9 min on 4 vCPUs (AMD EPYC)", "time_is_shared_with": ["PET-MAD", "PET-OMATPES", "MACE-MPA-0"]}, {"method": "PET-OMATPES (a learned potential that was trained on r²SCAN), at its own relaxed structure and not DFT's", "program": "UPET 0.3.1; MACE 0.3.16; ASE 3.30", "values": {"formation energy": -0.656}, "minus_measured": {"formation energy": -0.148}, "vCPU_hours": 0.32, "longest_run": "The learned potentials MACE-MPA-0, PET-MAD, PET-OMat and PET-OMATPES, relaxation in each (32 atoms): 1.9 min on 4 vCPUs (AMD EPYC)", "time_is_shared_with": ["PET-MAD", "PET-OMat", "MACE-MPA-0"]}], "the local density approximation": [{"method": "LDA", "program": "our DFT code", "notes": ["Its PAW files were made for PBE, and in tests two programs' LDA formation energies typically differed by 0.01 eV per atom, and by 0.02 in oxides."], "values": {"formation energy": -0.554}, "minus_measured": {"formation energy": -0.046}, "volume_above_measured_percent": -4.4, "vCPU_hours": 0.016, "longest_run": "Our DFT code, LDA relaxation (2 atoms, 7×7×7 k-mesh, 5 steps): 6 s on 4 vCPUs (Intel Xeon)"}], "GGAs": [{"method": "BLYP", "program": "our DFT code", "values": {"formation energy": -0.609}, "minus_measured": {"formation energy": -0.101}, "volume_above_measured_percent": 10.8, "vCPU_hours": 0.014, "longest_run": "Our DFT code, BLYP relaxation (2 atoms, 9×9×9 k-mesh, 4 steps): 7 s on 4 vCPUs (Intel Xeon)"}, {"method": "PBE", "program": "VASP 6.6.1", "values": {"formation energy": -0.542}, "minus_measured": {"formation energy": -0.034}, "volume_above_measured_percent": 4.1}, {"method": "PBE", "program": "our DFT code", "values": {"formation energy": -0.548}, "minus_measured": {"formation energy": -0.04}, "volume_above_measured_percent": 4.0, "vCPU_hours": 0.016, "longest_run": "Our DFT code, PBE single point (2 atoms, 6×6×6 k-mesh, spin-polarised): 4 s on 4 vCPUs (Intel Xeon)"}, {"method": "PBEsol", "program": "our DFT code", "values": {"formation energy": -0.545}, "minus_measured": {"formation energy": -0.037}, "volume_above_measured_percent": -1.5, "vCPU_hours": 0.014, "longest_run": "Our DFT code, PBEsol single point (2 atoms, 6×6×6 k-mesh, spin-polarised): 3 s on 4 vCPUs (Intel Xeon)"}, {"method": "PBEsol", "program": "VASP 6.6.1", "values": {"formation energy": -0.541}, "minus_measured": {"formation energy": -0.033}, "volume_above_measured_percent": -1.7}, {"method": "revPBE", "program": "our DFT code", "values": {"formation energy": -0.51}, "minus_measured": {"formation energy": -0.002}, "volume_above_measured_percent": 6.8, "vCPU_hours": 0.013, "longest_run": "Our DFT code, revPBE relaxation (2 atoms, 7×7×7 k-mesh, 5 steps): 4 s on 4 vCPUs (Intel Xeon)"}, {"method": "RPBE", "program": "our DFT code", "values": {"formation energy": -0.512}, "minus_measured": {"formation energy": -0.004}, "volume_above_measured_percent": 7.9, "vCPU_hours": 0.017, "longest_run": "Our DFT code, RPBE relaxation (2 atoms, 9×9×9 k-mesh, 4 steps): 7 s on 4 vCPUs (Intel Xeon)"}], "GGAs with dispersion forces": [{"method": "BEEF-vdW", "program": "VASP 6.6.1", "values": {"formation energy": -0.592}, "minus_measured": {"formation energy": -0.084}, "volume_above_measured_percent": 6.7}, {"method": "optB86b-vdW", "program": "VASP 6.6.1", "values": {"formation energy": -0.601}, "minus_measured": {"formation energy": -0.093}, "volume_above_measured_percent": 1.3}, {"method": "optB88-vdW", "program": "VASP 6.6.1", "values": {"formation energy": -0.639}, "minus_measured": {"formation energy": -0.131}, "volume_above_measured_percent": 3.3}, {"method": "PBE+D3", "program": "our DFT code", "values": {"formation energy": -0.592}, "minus_measured": {"formation energy": -0.084}, "volume_above_measured_percent": 0.2, "vCPU_hours": 0.026, "longest_run": "Our DFT code, PBE+D3 relaxation (2 atoms, 9×9×9 k-mesh, 4 steps): 9 s on 4 vCPUs (Intel Xeon)"}, {"method": "rev-vdW-DF2", "program": "VASP 6.6.1", "values": {"formation energy": -0.602}, "minus_measured": {"formation energy": -0.094}, "volume_above_measured_percent": 1.8}, {"method": "revPBE+D3", "program": "our DFT code", "values": {"formation energy": -0.612}, "minus_measured": {"formation energy": -0.104}, "volume_above_measured_percent": -0.7, "vCPU_hours": 0.017, "longest_run": "Our DFT code, revPBE+D3 relaxation (2 atoms, 7×7×7 k-mesh, 5 steps): 6 s on 4 vCPUs (Intel Xeon)"}, {"method": "rVV10", "program": "VASP 6.6.1", "values": {"formation energy": -0.624}, "minus_measured": {"formation energy": -0.116}, "volume_above_measured_percent": 5.2}, {"method": "vdW-DF-cx", "program": "VASP 6.6.1", "values": {"formation energy": -0.581}, "minus_measured": {"formation energy": -0.073}, "volume_above_measured_percent": -0.7}, {"method": "vdW-DF2", "program": "VASP 6.6.1", "values": {"formation energy": -0.705}, "minus_measured": {"formation energy": -0.197}, "volume_above_measured_percent": 13.1}, {"method": "vdW-DF3-opt2", "program": "VASP 6.6.1", "values": {"formation energy": -0.602}, "minus_measured": {"formation energy": -0.094}, "volume_above_measured_percent": 1.2}, {"method": "BEEF-vdW, with its ensemble's spread", "program": "VASP 6.6.1", "relaxed_again_from": "r²SCAN+rVV10", "uncertainty_of_the_calculation": {"formation energy": 0.12}, "values": {"formation energy": -0.592}, "minus_measured": {"formation energy": -0.084}}], "meta-GGAs": [{"method": "LAK", "program": "VASP 6.6.1", "values": {"formation energy": -0.73}, "minus_measured": {"formation energy": -0.222}, "volume_above_measured_percent": 9.1}, {"method": "MS2", "program": "VASP 6.6.1", "values": {"formation energy": -0.523}, "minus_measured": {"formation energy": -0.015}, "volume_above_measured_percent": 0.4}, {"method": "OFR2", "program": "VASP 6.6.1", "notes": ["In our tests this functional took one or more elements, which it isn't run on, to energies that seem too low by over 0.1 eV per atom. A compound could do the same."], "values": {"formation energy": -0.62}, "minus_measured": {"formation energy": -0.112}, "volume_above_measured_percent": -0.9}, {"method": "revTPSS", "program": "VASP 6.6.1", "notes": ["In our tests this functional took one or more elements, which it isn't run on, to energies that seem too low by over 0.1 eV per atom. A compound could do the same."], "values": {"formation energy": -0.535}, "minus_measured": {"formation energy": -0.027}, "volume_above_measured_percent": 1.7}, {"method": "r²SCAN", "program": "our DFT code", "values": {"formation energy": -0.666, "cohesive energy": 3.55}, "minus_measured": {"formation energy": -0.158, "cohesive energy": 0.59}, "volume_above_measured_percent": 2.3, "vCPU_hours": 0.027, "longest_run": "Our DFT code, r²SCAN relaxation (2 atoms, 9×9×9 k-mesh, 4 steps): 9 s on 4 vCPUs (Intel Xeon)"}, {"method": "r²SCAN", "program": "VASP 6.6.1", "values": {"formation energy": -0.666, "cohesive energy": 3.54}, "minus_measured": {"formation energy": -0.158, "cohesive energy": 0.58}, "volume_above_measured_percent": 2.3}, {"method": "r²SCAN", "program": "ABINIT 10.8.3", "values": {"formation energy": -0.673}, "minus_measured": {"formation energy": -0.165}, "volume_above_measured_percent": 2.6}, {"method": "r²SCAN+D3", "program": "our DFT code", "values": {"formation energy": -0.677}, "minus_measured": {"formation energy": -0.169}, "volume_above_measured_percent": 0.5, "vCPU_hours": 0.018, "longest_run": "Our DFT code, r²SCAN+D3 relaxation (2 atoms, 7×7×7 k-mesh, 5 steps): 5 s on 4 vCPUs (Intel Xeon)"}, {"method": "r²SCAN+D4", "program": "our DFT code", "values": {"formation energy": -0.679}, "minus_measured": {"formation energy": -0.171}, "volume_above_measured_percent": 1.1, "vCPU_hours": 0.014, "longest_run": "Our DFT code, r²SCAN+D4 single point (2 atoms, 6×6×6 k-mesh, spin-polarised): 3 s on 4 vCPUs (Intel Xeon)"}, {"method": "r²SCAN+rVV10", "program": "our DFT code", "values": {"formation energy": -0.671, "cohesive energy": 3.76}, "minus_measured": {"formation energy": -0.163, "cohesive energy": 0.8}, "volume_above_measured_percent": 0.6, "vCPU_hours": 0.046, "longest_run": "Our DFT code, r²SCAN+rVV10 relaxation (2 atoms, 9×9×9 k-mesh, 4 steps): 15 s on 4 vCPUs (Intel Xeon)"}, {"method": "r²SCAN-L", "program": "VASP 6.6.1", "notes": ["In our tests this functional took one or more elements, which it isn't run on, to energies that seem too low by over 0.1 eV per atom. A compound could do the same."], "values": {"formation energy": -0.686}, "minus_measured": {"formation energy": -0.178}, "volume_above_measured_percent": 2.9}, {"method": "SCAN", "program": "VASP 6.6.1", "values": {"formation energy": -0.578}, "minus_measured": {"formation energy": -0.07}, "volume_above_measured_percent": 1.3}, {"method": "r²SCAN+rVV10, corrected for spin–orbit coupling", "program": "our DFT code", "structure_from": "r²SCAN+rVV10", "spin_orbit_shift_from": {"formation energy": "r²SCAN+rVV10+SOC in our DFT code", "cohesive energy": "r²SCAN+rVV10+SOC in our DFT code"}, "values": {"formation energy": -0.551}, "minus_measured": {"formation energy": -0.043}, "vCPU_hours": 0.029, "longest_run": "Our DFT code, r²SCAN+rVV10+SOC single point with band energies (2 atoms, 6×6×6 k-mesh, with a search for the band edges over many further k-points): 18 s on 4 vCPUs (Intel Xeon)"}, {"method": "r²SCAN, corrected for spin–orbit coupling", "program": "our DFT code", "structure_from": "r²SCAN", "spin_orbit_shift_from": {"formation energy": "r²SCAN+SOC in our DFT code", "cohesive energy": "r²SCAN+SOC in our DFT code"}, "values": {"formation energy": -0.544}, "minus_measured": {"formation energy": -0.036}, "vCPU_hours": 0.0067, "longest_run": "Our DFT code, r²SCAN+SOC single point with band energies (2 atoms, 5×5×5 k-mesh, with a search for the band edges over many further k-points): 4 s on 4 vCPUs (AMD EPYC 9R45)"}], "hybrid functionals": [{"method": "B3LYP", "program": "our DFT code", "values": {"formation energy": -0.648}, "minus_measured": {"formation energy": -0.14}, "volume_above_measured_percent": 7.6, "vCPU_hours": 0.14, "longest_run": "Our DFT code, B3LYP relaxation (2 atoms, 5×5×5 k-mesh, 5 steps): 12 s on 16 vCPUs (Intel Xeon)"}, {"method": "HSE06", "program": "our DFT code", "values": {"formation energy": -0.565}, "minus_measured": {"formation energy": -0.057}, "volume_above_measured_percent": 1.7, "vCPU_hours": 0.19, "longest_run": "Our DFT code, HSE06 relaxation (2 atoms, 5×5×5 k-mesh, 4 steps): 29 s on 16 vCPUs (Intel Xeon)"}, {"method": "HSE06", "program": "VASP 6.6.1", "values": {"formation energy": -0.571}, "minus_measured": {"formation energy": -0.063}, "volume_above_measured_percent": 2.0}, {"method": "HSE06+D3", "program": "our DFT code", "values": {"formation energy": -0.598}, "minus_measured": {"formation energy": -0.09}, "volume_above_measured_percent": -3.0, "vCPU_hours": 0.16, "longest_run": "Our DFT code, r²SCAN+rVV10 relaxation (2 atoms, 9×9×9 k-mesh, 4 steps): 15 s on 4 vCPUs (Intel Xeon)"}, {"method": "HSEsol", "program": "our DFT code", "values": {"formation energy": -0.565}, "minus_measured": {"formation energy": -0.057}, "volume_above_measured_percent": -1.8, "vCPU_hours": 0.18, "longest_run": "Our DFT code, HSEsol relaxation (2 atoms, 5×5×5 k-mesh, 5 steps): 27 s on 16 vCPUs (Intel Xeon)"}, {"method": "PBE0", "program": "our DFT code", "values": {"formation energy": -0.581}, "minus_measured": {"formation energy": -0.073}, "volume_above_measured_percent": 1.8, "vCPU_hours": 0.14, "longest_run": "Our DFT code, PBE0 relaxation (2 atoms, 5×5×5 k-mesh, 4 steps): 13 s on 16 vCPUs (Intel Xeon)"}, {"method": "r²SCAN0", "program": "our DFT code", "values": {"formation energy": -0.657}, "minus_measured": {"formation energy": -0.149}, "volume_above_measured_percent": 1.3, "vCPU_hours": 0.25, "longest_run": "Our DFT code, r²SCAN0 single point with band energies (2 atoms, 7×7×7 k-mesh, bands at 1 k-point): 32 s on 16 vCPUs (Intel Xeon)"}, {"method": "r²SCANh", "program": "our DFT code", "values": {"formation energy": -0.662}, "minus_measured": {"formation energy": -0.154}, "volume_above_measured_percent": 1.7, "vCPU_hours": 0.19, "longest_run": "Our DFT code, r²SCANh single point (2 atoms, 7×7×7 k-mesh): 18 s on 16 vCPUs (Intel Xeon)"}, {"method": "HSE06, corrected for spin–orbit coupling", "program": "our DFT code", "structure_from": "HSE06", "spin_orbit_shift_from": {"formation energy": "r²SCAN+SOC in our DFT code"}, "values": {"formation energy": -0.442}, "minus_measured": {"formation energy": 0.066}, "vCPU_hours": 1.2, "longest_run": "Our DFT code, HSE06+SOC single point with band energies (2 atoms, 7×7×7 k-mesh, bands at 3 k-points): 2.4 min on 16 vCPUs (Intel Xeon)"}], "the RPA": [{"method": "RPA", "program": "VASP 6.6.1", "structure_from": "r²SCAN+rVV10", "uncertainty_of_the_calculation": {"formation energy": 0.03, "cohesive energy": 0.06}, "notes": ["The RPA's orbitals, r²SCAN's and not PBEsol's, were chosen here partly because they matched measured energies and volumes slightly better, in tests that may have included this crystal."], "values": {"formation energy": -0.64, "cohesive energy": 3.51}, "minus_measured": {"formation energy": -0.13, "cohesive energy": 0.55}}], "quantum Monte Carlo and coupled clusters": [{"method": "AFQMC", "program": "Our DFT code; VASP 6.6.1", "structure_from": "r²SCAN+rVV10", "uncertainty_of_the_calculation": {"cohesive energy": 0.14}, "notes": ["Our DFT code calculated the energy by auxiliary-field quantum Monte Carlo (AFQMC) for the structure that r²SCAN+rVV10 relaxed, in a supercell of 8 atoms at one k-point, with a basis made from PBEsol's orbitals. VASP carried it to the infinite crystal by the random-phase approximation (RPA) on Hartree–Fock orbitals."], "values": {"cohesive energy": 3.78}, "minus_measured": {"cohesive energy": 0.82}}]}, "without_a_value": [{"methods": ["AM05 in VASP"], "why": "It ran, and gave no value of this that we count. Its report says: Elemental S couldn't be calculated in AM05, so there is no formation energy."}, {"methods": ["diffusion Monte Carlo on cohesion, using Quantum ESPRESSO 7.5 only for DFT steps"], "why": "It gave no result. The calculation failed on PbS in Fm-3m. It has almost no gap in LDA, whose orbitals this tool takes, and the tool is set up only for a clear one."}]}